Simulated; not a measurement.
{"formula": "BaHgSe2", "space_group": "Pmc2_1", "property": "cell", "units": {"volume": "Å³ per atom", "a": "Å", "b": "Å", "c": "Å"}, "notes": ["The measured volume is a single paper's, mostly at room temperature, and other papers' can differ from it by 1 or 2%.", "A calculated cell leaves out zero-point and thermal expansion, unless its method names them.", "The starting structure is a measured one from the Crystallography Open Database, with 16 atoms in the primitive cell.", "A method without structure_from relaxed the crystal itself. Its time sums all of its runs on this crystal, with any search of magnetic orders. A method with structure_from starts from that ground state, whose runs its time leaves out, and so does one with relaxed_again_from, which then relaxes the crystal by its own method. Runs on elements and free atoms, which many crystals share, are mostly left out too. Machines differ, so like runs' times can differ severalfold. K-points are counted before symmetry."], "measured": [{"quantity": "volume", "value": 30.76, "conditions": "at 153 K", "source": "Li et al., Journal of the American Chemical Society, 2016; COD 4125072"}, {"quantity": "a", "value": 4.358, "conditions": "at 153 K", "source": "Li et al., Journal of the American Chemical Society, 2016; COD 4125072"}, {"quantity": "b", "value": 14.881, "conditions": "at 153 K", "source": "Li et al., Journal of the American Chemical Society, 2016; COD 4125072"}, {"quantity": "c", "value": 7.59, "conditions": "at 153 K", "source": "Li et al., Journal of the American Chemical Society, 2016; COD 4125072"}], "calculated": {"the local density approximation": [{"method": "LDA", "program": "our DFT code", "values": {"volume": 29.11, "a": 4.309, "b": 14.551, "c": 7.428}, "minus_measured": {"volume": -1.65, "a": -0.049, "b": -0.33, "c": -0.162}, "volume_above_measured_percent": -5.4, "vCPU_hours": 0.32, "longest_run": "Our DFT code, LDA single point (16 atoms, 24 k-points, spin-polarised): 52 s on 4 vCPUs (Intel Xeon)"}], "GGAs": [{"method": "AM05", "program": "VASP 6.6.1", "values": {"volume": 30.9, "a": 4.382, "b": 14.845, "c": 7.599}, "minus_measured": {"volume": 0.14, "a": 0.024, "b": -0.036, "c": 0.009}, "volume_above_measured_percent": 0.4}, {"method": "BLYP", "program": "our DFT code", "values": {"volume": 34.93, "a": 4.532, "b": 15.58, "c": 7.914}, "minus_measured": {"volume": 4.17, "a": 0.174, "b": 0.699, "c": 0.324}, "volume_above_measured_percent": 13.5, "vCPU_hours": 0.42, "longest_run": "Our DFT code, BLYP single point with band energies (16 atoms, 40 k-points, bands at 17 k-points): 78 s on 4 vCPUs (Intel Xeon)"}, {"method": "PBE", "program": "VASP 6.6.1", "values": {"volume": 32.39, "a": 4.439, "b": 15.126, "c": 7.72}, "minus_measured": {"volume": 1.63, "a": 0.081, "b": 0.245, "c": 0.13}, "volume_above_measured_percent": 5.3}, {"method": "PBE", "program": "our DFT code", "values": {"volume": 32.38, "a": 4.434, "b": 15.14, "c": 7.717}, "minus_measured": {"volume": 1.62, "a": 0.076, "b": 0.259, "c": 0.127}, "volume_above_measured_percent": 5.3, "vCPU_hours": 0.38, "longest_run": "Our DFT code, PBE single point with band energies (16 atoms, 40 k-points, bands at 17 k-points): 56 s on 4 vCPUs (AMD EPYC)"}, {"method": "PBEsol", "program": "our DFT code", "values": {"volume": 30.25, "a": 4.356, "b": 14.752, "c": 7.532}, "minus_measured": {"volume": -0.51, "a": -0.002, "b": -0.129, "c": -0.058}, "volume_above_measured_percent": -1.7, "vCPU_hours": 0.37, "longest_run": "Our DFT code, PBEsol single point with band energies (16 atoms, 60 k-points, bands at 16 k-points): 81 s on 4 vCPUs (Intel Xeon)"}, {"method": "PBEsol", "program": "VASP 6.6.1", "values": {"volume": 30.28, "a": 4.361, "b": 14.741, "c": 7.536}, "minus_measured": {"volume": -0.48, "a": 0.003, "b": -0.14, "c": -0.054}, "volume_above_measured_percent": -1.6}, {"method": "revPBE", "program": "our DFT code", "values": {"volume": 33.77, "a": 4.486, "b": 15.378, "c": 7.832}, "minus_measured": {"volume": 3.01, "a": 0.128, "b": 0.497, "c": 0.242}, "volume_above_measured_percent": 9.8, "vCPU_hours": 0.36, "longest_run": "Our DFT code, revPBE single point with band energies (16 atoms, 40 k-points, bands at 14 k-points): 56 s on 4 vCPUs (AMD EPYC)"}, {"method": "RPBE", "program": "our DFT code", "values": {"volume": 34.3, "a": 4.505, "b": 15.474, "c": 7.873}, "minus_measured": {"volume": 3.54, "a": 0.147, "b": 0.593, "c": 0.283}, "volume_above_measured_percent": 11.5, "vCPU_hours": 0.29, "longest_run": "Our DFT code, RPBE single point (16 atoms, 24 k-points, spin-polarised): 56 s on 4 vCPUs (Intel Xeon)"}], "GGAs with dispersion forces": [{"method": "BEEF-vdW", "program": "VASP 6.6.1", "values": {"volume": 33.29, "a": 4.471, "b": 15.282, "c": 7.795}, "minus_measured": {"volume": 2.53, "a": 0.113, "b": 0.401, "c": 0.205}, "volume_above_measured_percent": 8.2}, {"method": "optB86b-vdW", "program": "VASP 6.6.1", "values": {"volume": 31.0, "a": 4.379, "b": 14.904, "c": 7.6}, "minus_measured": {"volume": 0.24, "a": 0.021, "b": 0.023, "c": 0.01}, "volume_above_measured_percent": 0.8}, {"method": "optB88-vdW", "program": "VASP 6.6.1", "values": {"volume": 31.65, "a": 4.41, "b": 14.991, "c": 7.66}, "minus_measured": {"volume": 0.89, "a": 0.052, "b": 0.11, "c": 0.07}, "volume_above_measured_percent": 2.9}, {"method": "PBE+D3", "program": "our DFT code", "values": {"volume": 30.77, "a": 4.362, "b": 14.882, "c": 7.584}, "minus_measured": {"volume": 0.01, "a": 0.004, "b": 0.001, "c": -0.006}, "volume_above_measured_percent": 0.0, "vCPU_hours": 0.43, "longest_run": "Our DFT code, PBE+D3 single point with band energies (16 atoms, 60 k-points, bands at 16 k-points): 78 s on 4 vCPUs (Intel Xeon)"}, {"method": "rev-vdW-DF2", "program": "VASP 6.6.1", "values": {"volume": 31.17, "a": 4.387, "b": 14.931, "c": 7.613}, "minus_measured": {"volume": 0.41, "a": 0.029, "b": 0.05, "c": 0.023}, "volume_above_measured_percent": 1.3}, {"method": "revPBE+D3", "program": "our DFT code", "values": {"volume": 30.55, "a": 4.339, "b": 14.875, "c": 7.575}, "minus_measured": {"volume": -0.21, "a": -0.019, "b": -0.006, "c": -0.015}, "volume_above_measured_percent": -0.7, "vCPU_hours": 0.5, "longest_run": "Our DFT code, revPBE+D3 single point with band energies (16 atoms, 60 k-points, bands at 17 k-points): 90 s on 4 vCPUs (Intel Xeon)"}, {"method": "rVV10", "program": "VASP 6.6.1", "values": {"volume": 32.23, "a": 4.429, "b": 15.128, "c": 7.698}, "minus_measured": {"volume": 1.47, "a": 0.071, "b": 0.247, "c": 0.108}, "volume_above_measured_percent": 4.8}, {"method": "vdW-DF-cx", "program": "VASP 6.6.1", "values": {"volume": 30.47, "a": 4.361, "b": 14.801, "c": 7.552}, "minus_measured": {"volume": -0.29, "a": 0.003, "b": -0.08, "c": -0.038}, "volume_above_measured_percent": -0.9}, {"method": "vdW-DF2", "program": "VASP 6.6.1", "values": {"volume": 34.99, "a": 4.531, "b": 15.598, "c": 7.92}, "minus_measured": {"volume": 4.23, "a": 0.173, "b": 0.717, "c": 0.33}, "volume_above_measured_percent": 13.7}, {"method": "vdW-DF3-opt2", "program": "VASP 6.6.1", "values": {"volume": 30.92, "a": 4.377, "b": 14.889, "c": 7.591}, "minus_measured": {"volume": 0.16, "a": 0.019, "b": 0.008, "c": 0.001}, "volume_above_measured_percent": 0.5}], "meta-GGAs": [{"method": "LAK", "program": "VASP 6.6.1", "values": {"volume": 33.44, "a": 4.458, "b": 15.359, "c": 7.815}, "minus_measured": {"volume": 2.68, "a": 0.1, "b": 0.478, "c": 0.225}, "volume_above_measured_percent": 8.7}, {"method": "MS2", "program": "VASP 6.6.1", "values": {"volume": 31.24, "a": 4.404, "b": 14.896, "c": 7.62}, "minus_measured": {"volume": 0.48, "a": 0.046, "b": 0.015, "c": 0.03}, "volume_above_measured_percent": 1.6}, {"method": "revTPSS", "program": "VASP 6.6.1", "values": {"volume": 31.37, "a": 4.414, "b": 14.893, "c": 7.634}, "minus_measured": {"volume": 0.61, "a": 0.056, "b": 0.012, "c": 0.044}, "volume_above_measured_percent": 2.0}, {"method": "r²SCAN", "program": "our DFT code", "values": {"volume": 31.8, "a": 4.407, "b": 15.035, "c": 7.679}, "minus_measured": {"volume": 1.04, "a": 0.049, "b": 0.154, "c": 0.089}, "volume_above_measured_percent": 3.4, "vCPU_hours": 0.35, "longest_run": "Our DFT code, r²SCAN single point with band energies (16 atoms, 24 k-points, bands at 7 k-points): 54 s on 4 vCPUs (Intel Xeon)"}, {"method": "r²SCAN", "program": "VASP 6.6.1", "values": {"volume": 31.8, "a": 4.411, "b": 15.017, "c": 7.681}, "minus_measured": {"volume": 1.04, "a": 0.053, "b": 0.136, "c": 0.091}, "volume_above_measured_percent": 3.4}, {"method": "r²SCAN", "program": "ABINIT 10.8.3", "values": {"volume": 32.02, "a": 4.424, "b": 15.045, "c": 7.698}, "minus_measured": {"volume": 1.26, "a": 0.066, "b": 0.164, "c": 0.108}, "volume_above_measured_percent": 4.1}, {"method": "r²SCAN+D3", "program": "our DFT code", "values": {"volume": 31.11, "a": 4.374, "b": 14.931, "c": 7.622}, "minus_measured": {"volume": 0.35, "a": 0.016, "b": 0.05, "c": 0.032}, "volume_above_measured_percent": 1.1, "vCPU_hours": 0.41, "longest_run": "Our DFT code, r²SCAN+D3 single point (16 atoms, 80 k-points): 70 s on 4 vCPUs (Intel Xeon)"}, {"method": "r²SCAN+D4", "program": "our DFT code", "values": {"volume": 31.44, "a": 4.391, "b": 14.981, "c": 7.648}, "minus_measured": {"volume": 0.68, "a": 0.033, "b": 0.1, "c": 0.058}, "volume_above_measured_percent": 2.2, "vCPU_hours": 0.4, "longest_run": "Our DFT code, r²SCAN+D4 single point with band energies (16 atoms, 24 k-points, bands at 7 k-points): 59 s on 4 vCPUs (Intel Xeon)"}, {"method": "r²SCAN+rVV10", "program": "our DFT code", "values": {"volume": 31.01, "a": 4.374, "b": 14.906, "c": 7.608}, "minus_measured": {"volume": 0.25, "a": 0.016, "b": 0.025, "c": 0.018}, "volume_above_measured_percent": 0.8, "vCPU_hours": 0.47, "longest_run": "Our DFT code, r²SCAN+rVV10 single point with band energies (16 atoms, 24 k-points, bands at 7 k-points): 46 s on 4 vCPUs (Intel Xeon)"}, {"method": "r²SCAN-L", "program": "VASP 6.6.1", "values": {"volume": 31.76, "a": 4.41, "b": 15.021, "c": 7.672}, "minus_measured": {"volume": 1.0, "a": 0.052, "b": 0.14, "c": 0.082}, "volume_above_measured_percent": 3.2}, {"method": "SCAN", "program": "VASP 6.6.1", "values": {"volume": 31.57, "a": 4.402, "b": 14.989, "c": 7.656}, "minus_measured": {"volume": 0.81, "a": 0.044, "b": 0.108, "c": 0.066}, "volume_above_measured_percent": 2.6}], "hybrid functionals": [{"method": "B3LYP", "program": "our DFT code", "values": {"volume": 33.94, "a": 4.478, "b": 15.433, "c": 7.857}, "minus_measured": {"volume": 3.18, "a": 0.12, "b": 0.552, "c": 0.267}, "volume_above_measured_percent": 10.3, "vCPU_hours": 1.4, "longest_run": "Our DFT code, r²SCAN single point (16 atoms, 96 k-points): 2.0 min on 4 vCPUs (Intel Xeon)"}, {"method": "HSE06", "program": "our DFT code", "values": {"volume": 31.86, "a": 4.401, "b": 15.061, "c": 7.691}, "minus_measured": {"volume": 1.1, "a": 0.043, "b": 0.18, "c": 0.101}, "volume_above_measured_percent": 3.6, "vCPU_hours": 1.2, "longest_run": "Our DFT code, HSE06 relaxation (16 atoms, 18 k-points, 6 steps): 76 s on 16 vCPUs (AMD EPYC)"}, {"method": "HSE06", "program": "VASP 6.6.1", "values": {"volume": 31.79, "a": 4.392, "b": 15.072, "c": 7.683}, "minus_measured": {"volume": 1.03, "a": 0.034, "b": 0.191, "c": 0.093}, "volume_above_measured_percent": 3.3}, {"method": "HSE06+D3", "program": "our DFT code", "values": {"volume": 29.81, "a": 4.304, "b": 14.733, "c": 7.521}, "minus_measured": {"volume": -0.95, "a": -0.054, "b": -0.148, "c": -0.069}, "volume_above_measured_percent": -3.1, "vCPU_hours": 1.2, "longest_run": "Our DFT code, HSE06+D3 relaxation (16 atoms, 18 k-points, 7 steps): 91 s on 16 vCPUs (AMD EPYC)"}, {"method": "HSEsol", "program": "our DFT code", "values": {"volume": 30.46, "a": 4.348, "b": 14.809, "c": 7.569}, "minus_measured": {"volume": -0.3, "a": -0.01, "b": -0.072, "c": -0.021}, "volume_above_measured_percent": -1.0, "vCPU_hours": 8.0, "longest_run": "Our DFT code, HSEsol relaxation (16 atoms, 18 k-points, 5 steps): 25 min on 16 vCPUs (Intel Xeon)"}, {"method": "PBE0", "program": "our DFT code", "values": {"volume": 31.83, "a": 4.398, "b": 15.059, "c": 7.69}, "minus_measured": {"volume": 1.07, "a": 0.04, "b": 0.178, "c": 0.1}, "volume_above_measured_percent": 3.5, "vCPU_hours": 1.5, "longest_run": "Our DFT code, PBE0 relaxation (16 atoms, 18 k-points, 6 steps): 2.4 min on 16 vCPUs (Intel Xeon)"}, {"method": "r²SCAN0", "program": "our DFT code", "values": {"volume": 31.6, "a": 4.389, "b": 15.014, "c": 7.673}, "minus_measured": {"volume": 0.84, "a": 0.031, "b": 0.133, "c": 0.083}, "volume_above_measured_percent": 2.7, "vCPU_hours": 2.4, "longest_run": "Our DFT code, r²SCAN0 relaxation (16 atoms, 18 k-points, 6 steps): 3.6 min on 16 vCPUs (Intel Xeon)"}, {"method": "r²SCANh", "program": "our DFT code", "values": {"volume": 31.73, "a": 4.4, "b": 15.029, "c": 7.678}, "minus_measured": {"volume": 0.97, "a": 0.042, "b": 0.148, "c": 0.088}, "volume_above_measured_percent": 3.1, "vCPU_hours": 1.1, "longest_run": "Our DFT code, r²SCANh relaxation (16 atoms, 18 k-points, 6 steps): 93 s on 16 vCPUs (AMD EPYC)"}]}, "without_a_value": [{"methods": ["OFR2 in VASP"], "why": "Our set-up doesn't run it."}]}